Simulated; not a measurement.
{"formula": "CoSe2", "space_group": "Pa-3", "property": "Sommerfeld coefficient", "units": {"Sommerfeld coefficient": "mJ/(mol K²)"}, "notes": ["A measured coefficient includes the enhancement of the electrons' mass by phonons and by spin fluctuations.", "The measured volume is a single paper's, mostly at room temperature, and other papers' can differ from it by 1 or 2%.", "A value from a ground state's bands leaves out spin–orbit coupling.", "The starting structure is a measured one from the Crystallography Open Database, with 12 atoms in the primitive cell.", "The ground states with a U are in PBE+U (U = 3.32 eV on Co).", "Each ground state has the lowest of a few collinear magnetic orders, which needn't be the real crystal's.", "A method without structure_from relaxed the crystal itself. Its time sums all of its runs on this crystal, with any search of magnetic orders. A method with structure_from starts from that ground state, whose runs its time leaves out, and so does one with relaxed_again_from, which then relaxes the crystal by its own method. Runs on elements and free atoms, which many crystals share, are mostly left out too. Machines differ, so like runs' times can differ severalfold. K-points are counted before symmetry."], "notes_on_several_methods": [{"methods": ["BLYP's bands alone, averaged over about 0.1 eV", "PBE's bands alone, averaged over about 0.1 eV", "revPBE's bands alone, averaged over about 0.1 eV", "RPBE's bands alone, averaged over about 0.1 eV", "BEEF-vdW's bands alone, averaged over about 0.1 eV", "optB86b-vdW's bands alone, averaged over about 0.1 eV", "PBE+D3's bands alone, averaged over about 0.1 eV", "rev-vdW-DF2's bands alone, averaged over about 0.1 eV", "revPBE+D3's bands alone, averaged over about 0.1 eV", "rVV10's bands alone, averaged over about 0.1 eV", "vdW-DF2's bands alone, averaged over about 0.1 eV", "vdW-DF3-opt2's bands alone, averaged over about 0.1 eV", "MS2's bands alone, averaged over about 0.1 eV", "OFR2's bands alone, averaged over about 0.1 eV", "revTPSS's bands alone, averaged over about 0.1 eV", "r²SCAN's bands alone, averaged over about 0.1 eV", "r²SCAN+D3's bands alone, averaged over about 0.1 eV", "r²SCAN+D4's bands alone, averaged over about 0.1 eV", "r²SCAN+rVV10's bands alone, averaged over about 0.1 eV"], "note": "The ground state's runs didn't search the filling of the open d or f shell, so a state of lower energy, perhaps with a gap, may have been missed."}], "measured": [{"quantity": "Sommerfeld coefficient", "value": 18, "conditions": "from the heat capacity, on a single crystal", "source": "Teruya et al., International Conference on Strongly Correlated Electron Systems, 2017"}], "calculated": {"the local density approximation": [{"method": "LDA's bands alone, averaged over about 0.1 eV", "program": "our DFT code", "values": {"Sommerfeld coefficient": 5.97}, "minus_measured": {"Sommerfeld coefficient": -12.03}, "volume_above_measured_percent": -8.7, "magnetic_order": "none", "vCPU_hours": 0.68, "longest_run": "Our DFT code, LDA single point (24 atoms, 128 k-points, spin-polarised, light settings): 23 s on 16 vCPUs (AMD EPYC)"}], "GGAs": [{"method": "AM05's bands alone, averaged over about 0.1 eV", "program": "VASP 6.6.1", "values": {"Sommerfeld coefficient": 6.12}, "minus_measured": {"Sommerfeld coefficient": -11.88}, "volume_above_measured_percent": -6.6, "magnetic_order": "none"}, {"method": "BLYP's bands alone, averaged over about 0.1 eV", "program": "our DFT code", "qualified_as": {"Sommerfeld coefficient": "in its own ferromagnetic order"}, "values": {"Sommerfeld coefficient": 2.47}, "minus_measured": {"Sommerfeld coefficient": -15.53}, "volume_above_measured_percent": 8.8, "magnetic_order": "ferromagnetic", "vCPU_hours": 3.1, "longest_run": "Our DFT code, BLYP relaxation (24 atoms, 5×5×5 k-mesh, spin-polarised, 13 steps): 1.9 min on 16 vCPUs (AMD EPYC)"}, {"method": "PBE's bands alone, averaged over about 0.1 eV", "program": "our DFT code", "qualified_as": {"Sommerfeld coefficient": "in its own ferromagnetic order"}, "values": {"Sommerfeld coefficient": 3.21}, "minus_measured": {"Sommerfeld coefficient": -14.79}, "volume_above_measured_percent": -0.4, "magnetic_order": "ferromagnetic", "vCPU_hours": 2.9, "longest_run": "Our DFT code, PBE single point (24 atoms, 128 k-points, spin-polarised, light settings): 2.3 min on 16 vCPUs (AMD EPYC)"}, {"method": "PBEsol's bands alone, averaged over about 0.1 eV", "program": "our DFT code", "values": {"Sommerfeld coefficient": 6.2}, "minus_measured": {"Sommerfeld coefficient": -11.8}, "volume_above_measured_percent": -6.4, "magnetic_order": "none", "vCPU_hours": 2.2, "longest_run": "Our DFT code, PBEsol single point (12 atoms, 250 k-points, spin-polarised, light settings): 90 s on 16 vCPUs (AMD EPYC)"}, {"method": "revPBE's bands alone, averaged over about 0.1 eV", "program": "our DFT code", "qualified_as": {"Sommerfeld coefficient": "in its own ferromagnetic order"}, "values": {"Sommerfeld coefficient": 2.53}, "minus_measured": {"Sommerfeld coefficient": -15.47}, "volume_above_measured_percent": 1.9, "magnetic_order": "ferromagnetic", "vCPU_hours": 2.8, "longest_run": "Our DFT code, revPBE single point (12 atoms, 250 k-points, spin-polarised, light settings): 2.9 min on 16 vCPUs (Intel Xeon)"}, {"method": "RPBE's bands alone, averaged over about 0.1 eV", "program": "our DFT code", "qualified_as": {"Sommerfeld coefficient": "in its own ferromagnetic order"}, "values": {"Sommerfeld coefficient": 2.44}, "minus_measured": {"Sommerfeld coefficient": -15.56}, "volume_above_measured_percent": 2.9, "magnetic_order": "ferromagnetic", "vCPU_hours": 2.5, "longest_run": "Our DFT code, RPBE single point (12 atoms, 250 k-points, spin-polarised, light settings): 1.8 min on 16 vCPUs (AMD EPYC)"}], "GGAs with dispersion forces": [{"method": "BEEF-vdW's bands alone, averaged over about 0.1 eV", "program": "VASP 6.6.1", "qualified_as": {"Sommerfeld coefficient": "in its own ferromagnetic order"}, "values": {"Sommerfeld coefficient": 2.28}, "minus_measured": {"Sommerfeld coefficient": -15.72}, "volume_above_measured_percent": 3.3, "magnetic_order": "ferromagnetic"}, {"method": "optB86b-vdW's bands alone, averaged over about 0.1 eV", "program": "VASP 6.6.1", "qualified_as": {"Sommerfeld coefficient": "in its own ferromagnetic order"}, "values": {"Sommerfeld coefficient": 6.38}, "minus_measured": {"Sommerfeld coefficient": -11.62}, "volume_above_measured_percent": -2.9, "magnetic_order": "ferromagnetic, undecided"}, {"method": "PBE+D3's bands alone, averaged over about 0.1 eV", "program": "our DFT code", "qualified_as": {"Sommerfeld coefficient": "in its own ferromagnetic order"}, "values": {"Sommerfeld coefficient": 5.88}, "minus_measured": {"Sommerfeld coefficient": -12.12}, "volume_above_measured_percent": -4.4, "magnetic_order": "ferromagnetic, undecided", "vCPU_hours": 1.1, "longest_run": "Our DFT code, PBE+D3 single point (24 atoms, 64 k-points, spin-polarised, light settings): 48 s on 4 vCPUs (Intel Xeon)"}, {"method": "rev-vdW-DF2's bands alone, averaged over about 0.1 eV", "program": "VASP 6.6.1", "qualified_as": {"Sommerfeld coefficient": "in its own ferromagnetic order"}, "values": {"Sommerfeld coefficient": 6.38}, "minus_measured": {"Sommerfeld coefficient": -11.62}, "volume_above_measured_percent": -2.8, "magnetic_order": "ferromagnetic, undecided"}, {"method": "revPBE+D3's bands alone, averaged over about 0.1 eV", "program": "our DFT code", "qualified_as": {"Sommerfeld coefficient": "in its own ferromagnetic order"}, "values": {"Sommerfeld coefficient": 4.43}, "minus_measured": {"Sommerfeld coefficient": -13.57}, "volume_above_measured_percent": -6.0, "magnetic_order": "ferromagnetic", "vCPU_hours": 3.1, "longest_run": "Our DFT code, revPBE+D3 single point (12 atoms, 250 k-points, spin-polarised, light settings): 5.1 min on 16 vCPUs (Intel Xeon)"}, {"method": "rVV10's bands alone, averaged over about 0.1 eV", "program": "VASP 6.6.1", "qualified_as": {"Sommerfeld coefficient": "in its own ferromagnetic order"}, "values": {"Sommerfeld coefficient": 2.45}, "minus_measured": {"Sommerfeld coefficient": -15.55}, "volume_above_measured_percent": 4.7, "magnetic_order": "ferromagnetic"}, {"method": "vdW-DF-cx's bands alone, averaged over about 0.1 eV", "program": "VASP 6.6.1", "values": {"Sommerfeld coefficient": 6.3}, "minus_measured": {"Sommerfeld coefficient": -11.7}, "volume_above_measured_percent": -4.7, "magnetic_order": "none"}, {"method": "vdW-DF2's bands alone, averaged over about 0.1 eV", "program": "VASP 6.6.1", "qualified_as": {"Sommerfeld coefficient": "in its own ferromagnetic order"}, "values": {"Sommerfeld coefficient": 2.35}, "minus_measured": {"Sommerfeld coefficient": -15.65}, "volume_above_measured_percent": 15.1, "magnetic_order": "ferromagnetic"}, {"method": "vdW-DF3-opt2's bands alone, averaged over about 0.1 eV", "program": "VASP 6.6.1", "qualified_as": {"Sommerfeld coefficient": "in its own ferromagnetic order"}, "values": {"Sommerfeld coefficient": 6.36}, "minus_measured": {"Sommerfeld coefficient": -11.64}, "volume_above_measured_percent": -3.5, "magnetic_order": "ferromagnetic, undecided"}], "meta-GGAs": [{"method": "LAK's bands alone, averaged over about 0.1 eV", "program": "VASP 6.6.1", "qualified_as": {"Sommerfeld coefficient": "since those have a gap"}, "values": {"Sommerfeld coefficient": 0.0}, "minus_measured": {"Sommerfeld coefficient": -18.0}, "volume_above_measured_percent": 22.2, "magnetic_order": "antiferromagnetic, undecided"}, {"method": "MS2's bands alone, averaged over about 0.1 eV", "program": "VASP 6.6.1", "qualified_as": {"Sommerfeld coefficient": "in its own ferromagnetic order"}, "values": {"Sommerfeld coefficient": 2.19}, "minus_measured": {"Sommerfeld coefficient": -15.81}, "volume_above_measured_percent": -0.6, "magnetic_order": "ferromagnetic"}, {"method": "OFR2's bands alone, averaged over about 0.1 eV", "program": "VASP 6.6.1", "qualified_as": {"Sommerfeld coefficient": "in its own ferromagnetic order"}, "values": {"Sommerfeld coefficient": 2.2}, "minus_measured": {"Sommerfeld coefficient": -15.8}, "volume_above_measured_percent": -2.8, "magnetic_order": "ferromagnetic"}, {"method": "revTPSS's bands alone, averaged over about 0.1 eV", "program": "VASP 6.6.1", "qualified_as": {"Sommerfeld coefficient": "in its own ferromagnetic order"}, "values": {"Sommerfeld coefficient": 2.23}, "minus_measured": {"Sommerfeld coefficient": -15.77}, "volume_above_measured_percent": -3.6, "magnetic_order": "ferromagnetic"}, {"method": "r²SCAN's bands alone, averaged over about 0.1 eV", "program": "our DFT code", "qualified_as": {"Sommerfeld coefficient": "in its own ferromagnetic order"}, "values": {"Sommerfeld coefficient": 1.87}, "minus_measured": {"Sommerfeld coefficient": -16.13}, "volume_above_measured_percent": 1.4, "magnetic_order": "ferromagnetic", "vCPU_hours": 3.8, "longest_run": "Our DFT code, r²SCAN relaxation (24 atoms, 216 k-points, spin-polarised, 6 steps): 1.9 min on 16 vCPUs (AMD EPYC)"}, {"method": "r²SCAN's bands alone, averaged over about 0.1 eV", "program": "VASP 6.6.1", "qualified_as": {"Sommerfeld coefficient": "in its own ferromagnetic order"}, "values": {"Sommerfeld coefficient": 1.84}, "minus_measured": {"Sommerfeld coefficient": -16.16}, "volume_above_measured_percent": 1.2, "magnetic_order": "ferromagnetic"}, {"method": "r²SCAN+D3's bands alone, averaged over about 0.1 eV", "program": "our DFT code", "qualified_as": {"Sommerfeld coefficient": "in its own ferromagnetic order"}, "values": {"Sommerfeld coefficient": 1.99}, "minus_measured": {"Sommerfeld coefficient": -16.01}, "volume_above_measured_percent": -0.9, "magnetic_order": "ferromagnetic", "vCPU_hours": 3.6, "longest_run": "Our DFT code, r²SCAN+D3 relaxation (24 atoms, 216 k-points, spin-polarised, 5 steps): 1.8 min on 16 vCPUs (Intel Xeon)"}, {"method": "r²SCAN+D4's bands alone, averaged over about 0.1 eV", "program": "our DFT code", "qualified_as": {"Sommerfeld coefficient": "in its own ferromagnetic order"}, "values": {"Sommerfeld coefficient": 1.96}, "minus_measured": {"Sommerfeld coefficient": -16.04}, "volume_above_measured_percent": -0.2, "magnetic_order": "ferromagnetic", "vCPU_hours": 4.6, "longest_run": "Our DFT code, r²SCAN+D4 relaxation (24 atoms, 100 k-points, spin-polarised, 7 steps): 2.7 min on 16 vCPUs (Intel Xeon)"}, {"method": "r²SCAN+rVV10's bands alone, averaged over about 0.1 eV", "program": "our DFT code", "qualified_as": {"Sommerfeld coefficient": "in its own ferromagnetic order"}, "values": {"Sommerfeld coefficient": 2.0}, "minus_measured": {"Sommerfeld coefficient": -16.0}, "volume_above_measured_percent": -0.3, "magnetic_order": "ferromagnetic", "vCPU_hours": 3.6, "longest_run": "Our DFT code, r²SCAN+rVV10 single point (24 atoms, 216 k-points, spin-polarised): 2.6 min on 16 vCPUs (Intel Xeon)"}], "functionals with a Hubbard U": [{"method": "PBE+U's bands alone, averaged over about 0.1 eV", "program": "our DFT code", "qualified_as": {"Sommerfeld coefficient": "in its own ferromagnetic order"}, "values": {"Sommerfeld coefficient": 1.74}, "minus_measured": {"Sommerfeld coefficient": -16.26}, "volume_above_measured_percent": 6.8, "magnetic_order": "ferromagnetic", "vCPU_hours": 4.8, "longest_run": "Our DFT code, PBE+U relaxation (24 atoms, 216 k-points, spin-polarised, 7 steps): 4.8 min on 16 vCPUs (AMD EPYC)"}], "hybrid functionals": [{"method": "B3LYP's bands alone, averaged over about 0.1 eV", "program": "our DFT code", "qualified_as": {"Sommerfeld coefficient": "since those have a gap"}, "values": {"Sommerfeld coefficient": 0.0}, "minus_measured": {"Sommerfeld coefficient": -18.0}, "volume_above_measured_percent": 17.0, "magnetic_order": "ferromagnetic", "vCPU_hours": 27, "longest_run": "Our DFT code, B3LYP relaxation (12 atoms, 54 k-points, spin-polarised, 6 steps): 18 min on 16 vCPUs (Intel Xeon)", "notes_on_the_results": {"notes": ["Its relaxed structure has space group Pbca."]}}, {"method": "PBE0's bands alone, averaged over about 0.1 eV", "program": "our DFT code", "qualified_as": {"Sommerfeld coefficient": "since those have a gap"}, "values": {"Sommerfeld coefficient": 0.0}, "minus_measured": {"Sommerfeld coefficient": -18.0}, "volume_above_measured_percent": 6.3, "magnetic_order": "ferromagnetic", "vCPU_hours": 34, "longest_run": "Our DFT code, PBE0 single point (12 atoms, 54 k-points, spin-polarised): 18 min on 16 vCPUs (Intel Xeon)", "notes_on_the_results": {"notes": ["Its relaxed structure has space group Pbca."]}}]}, "without_a_value": [{"methods": ["r²SCAN0 in our DFT code"], "why": "It gave no result. The electrons lost their state as the crystal relaxed in r²SCAN0."}, {"methods": ["SCAN in VASP"], "why": "Our set-up doesn't run it."}]}